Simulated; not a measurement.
{"formula": "Zr", "space_group": "P6_3/mmc", "property": "stiffness", "units": {"bulk modulus": "GPa", "isotropic shear modulus": "GPa", "isotropic Young's modulus": "GPa", "elastic constant C₁₁": "GPa", "elastic constant C₁₂": "GPa", "elastic constant C₁₃": "GPa", "elastic constant C₃₃": "GPa", "elastic constant C₄₄": "GPa"}, "notes": ["Crystals usually soften as they warm, so a modulus that is measured at room temperature tends to lie below the true one at 0 K.", "The starting structure is a measured one from the Crystallography Open Database, with 2 atoms in the primitive cell.", "A method without structure_from relaxed the crystal itself. Its time sums all of its runs on this crystal, with any search of magnetic orders. A method with structure_from starts from that ground state, whose runs its time leaves out, and so does one with relaxed_again_from, which then relaxes the crystal by its own method. Runs on elements and free atoms, which many crystals share, are mostly left out too. Machines differ, so like runs' times can differ severalfold. K-points are counted before symmetry."], "notes_on_several_methods": [{"methods": ["B3LYP", "PBE0", "r²SCAN0", "r²SCANh"], "note": "With unscreened exchange a metal's shear constants may be further off."}, {"methods": ["B3LYP", "HSEsol", "PBE0", "r²SCAN0", "r²SCANh"], "note": "Those differ slightly, which adds to the error of any difference between the runs, and can by itself fail a check."}], "caution": "Some of these results are doubtful; see the notes after them.", "measured": [{"quantity": "bulk modulus", "value": 95.3, "source": "quoted by Wang et al., arXiv:1007.4913, 2010"}, {"quantity": "isotropic shear modulus", "value": 36.3, "source": "quoted by Wang et al., arXiv:1007.4913, 2010"}, {"quantity": "isotropic Young's modulus", "value": 96.6, "source": "quoted by Wang et al., arXiv:1007.4913, 2010"}, {"quantity": "isotropic Poisson's ratio", "value": 0.331, "source": "quoted by Wang et al., arXiv:1007.4913, 2010"}, {"quantity": "elastic constant C₁₁", "value": 143.4, "conditions": "on a single crystal", "source": "quoted by Zhu et al., arXiv:1606.03700, 2016"}, {"quantity": "elastic constant C₁₂", "value": 72.8, "conditions": "on a single crystal", "source": "quoted by Zhu et al., arXiv:1606.03700, 2016"}, {"quantity": "elastic constant C₁₃", "value": 65.3, "conditions": "on a single crystal", "source": "quoted by Zhu et al., arXiv:1606.03700, 2016"}, {"quantity": "elastic constant C₃₃", "value": 164.8, "conditions": "on a single crystal", "source": "quoted by Zhu et al., arXiv:1606.03700, 2016"}, {"quantity": "elastic constant C₄₄", "value": 32, "conditions": "on a single crystal", "source": "quoted by Zhu et al., arXiv:1606.03700, 2016"}], "calculated": {"learned potentials": [{"method": "PET-MAD, Reuss's bound at 300 K, on a structure that the potential relaxed and DFT didn't", "program": "the learned potential PET-MAD", "relaxed_again_from": "r²SCAN", "calculation": "quasi-harmonic phonons in a learned potential", "values": {"bulk modulus": 82.1}, "details": {"bulk modulus": "and 82.5 at 0 K without vibrations"}, "minus_measured": {"bulk modulus": -13.2}, "vCPU_hours": 0.059, "longest_run": "The learned potential PET-MAD, relaxation, and quasi-harmonic phonons in supercells (2-atom unit cell): 37 s on 4 vCPUs (AMD EPYC)"}, {"method": "PET-OMAD, Reuss's bound at 300 K, on a structure that the potential relaxed and DFT didn't", "program": "the learned potential PET-OMAD", "relaxed_again_from": "r²SCAN", "calculation": "quasi-harmonic phonons in a learned potential", "values": {"bulk modulus": 85.8}, "details": {"bulk modulus": "and 87.2 at 0 K without vibrations"}, "minus_measured": {"bulk modulus": -9.5}, "vCPU_hours": 0.048, "longest_run": "The learned potential PET-OMAD, relaxation, and quasi-harmonic phonons in supercells (2-atom unit cell): 30 s on 4 vCPUs (AMD EPYC)"}, {"method": "PET-OMat, Reuss's bound at 300 K, on a structure that the potential relaxed and DFT didn't", "program": "the learned potential PET-OMat", "relaxed_again_from": "r²SCAN", "calculation": "quasi-harmonic phonons in a learned potential", "values": {"bulk modulus": 87.1}, "details": {"bulk modulus": "and 88.5 at 0 K without vibrations"}, "minus_measured": {"bulk modulus": -8.2}, "vCPU_hours": 0.046, "longest_run": "The learned potential PET-OMat, relaxation, and quasi-harmonic phonons in supercells (2-atom unit cell): 28 s on 4 vCPUs (AMD EPYC)"}], "the local density approximation": [{"method": "LDA", "program": "our DFT code", "structure_from": "LDA", "calculation": "small strains", "values": {"bulk modulus": 104, "isotropic shear modulus": 28.8, "isotropic Young's modulus": 79.0, "isotropic Poisson's ratio": 0.373, "elastic constant C₁₁": 148, "elastic constant C₁₂": 71.1, "elastic constant C₁₃": 80.9, "elastic constant C₃₃": 176, "elastic constant C₄₄": 18.1}, "minus_measured": {"bulk modulus": 9, "isotropic shear modulus": -7.5, "isotropic Young's modulus": -17.6, "isotropic Poisson's ratio": 0.042, "elastic constant C₁₁": 5, "elastic constant C₁₂": -1.7, "elastic constant C₁₃": 15.6, "elastic constant C₃₃": 11, "elastic constant C₄₄": -13.9}, "vCPU_hours": 0.22, "longest_run": "Our DFT code, LDA relaxation in a fixed cell for the elastic constants (2 atoms, 10,816 k-points, 4 steps): 32 s on 16 vCPUs (Intel Xeon)"}], "GGAs": [{"method": "BLYP", "program": "our DFT code", "structure_from": "BLYP", "calculation": "small strains", "values": {"bulk modulus": 88.7, "isotropic shear modulus": 30.3, "isotropic Young's modulus": 81.6, "isotropic Poisson's ratio": 0.347, "elastic constant C₁₁": 134, "elastic constant C₁₂": 60.0, "elastic constant C₁₃": 66.0, "elastic constant C₃₃": 148, "elastic constant C₄₄": 22.3}, "minus_measured": {"bulk modulus": -6.6, "isotropic shear modulus": -6.0, "isotropic Young's modulus": -15.0, "isotropic Poisson's ratio": 0.016, "elastic constant C₁₁": -9, "elastic constant C₁₂": -12.8, "elastic constant C₁₃": 0.7, "elastic constant C₃₃": -17, "elastic constant C₄₄": -9.7}, "vCPU_hours": 0.16, "longest_run": "Our DFT code, BLYP relaxation in a fixed cell for the elastic constants (2 atoms, 10,000 k-points, 3 steps): 25 s on 16 vCPUs (Intel Xeon)"}, {"method": "PBE", "program": "our DFT code", "structure_from": "PBE", "calculation": "small strains", "values": {"bulk modulus": 93.6, "isotropic shear modulus": 34.7, "isotropic Young's modulus": 92.7, "isotropic Poisson's ratio": 0.335, "elastic constant C₁₁": 145, "elastic constant C₁₂": 62.6, "elastic constant C₁₃": 66.3, "elastic constant C₃₃": 164, "elastic constant C₄₄": 25.7}, "minus_measured": {"bulk modulus": -1.7, "isotropic shear modulus": -1.6, "isotropic Young's modulus": -3.9, "isotropic Poisson's ratio": 0.004, "elastic constant C₁₁": 2, "elastic constant C₁₂": -10.2, "elastic constant C₁₃": 1.0, "elastic constant C₃₃": -1, "elastic constant C₄₄": -6.3}, "vCPU_hours": 0.23, "longest_run": "Our DFT code, PBE relaxation in a fixed cell for the elastic constants (2 atoms, 10,000 k-points, 4 steps): 28 s on 16 vCPUs (Intel Xeon)"}, {"method": "PBEsol", "program": "our DFT code", "structure_from": "PBEsol", "calculation": "small strains", "values": {"bulk modulus": 99.8, "isotropic shear modulus": 32.7, "isotropic Young's modulus": 88.4, "isotropic Poisson's ratio": 0.352, "elastic constant C₁₁": 151, "elastic constant C₁₂": 67.6, "elastic constant C₁₃": 72.8, "elastic constant C₃₃": 172, "elastic constant C₄₄": 21.8}, "minus_measured": {"bulk modulus": 4.5, "isotropic shear modulus": -3.6, "isotropic Young's modulus": -8.2, "isotropic Poisson's ratio": 0.021, "elastic constant C₁₁": 8, "elastic constant C₁₂": -5.2, "elastic constant C₁₃": 7.5, "elastic constant C₃₃": 7, "elastic constant C₄₄": -10.2}, "vCPU_hours": 0.3, "longest_run": "Our DFT code, PBEsol relaxation in a fixed cell for the elastic constants (2 atoms, 10,816 k-points, 4 steps): 52 s on 16 vCPUs (AMD EPYC)"}, {"method": "PBEsol, Reuss's bound at 300 K, on the crystal relaxed again in that", "program": "Our DFT code; the learned potential PET-OMAD; the learned potential PET-MAD; the learned potential PET-OMat", "relaxed_again_from": "r²SCAN", "calculation": "quasi-harmonic phonons", "notes": ["Learned potentials only chose its wavevectors and screened its stability."], "values": {"bulk modulus": 96.7}, "details": {"bulk modulus": "and 98.1 at 0 K without vibrations"}, "minus_measured": {"bulk modulus": 1.4}, "vCPU_hours": 0.77, "longest_run": "Our DFT code, PBEsol single point (12 atoms, 112 k-points): 35 s on 4 vCPUs (Intel Xeon)"}, {"method": "revPBE", "program": "our DFT code", "structure_from": "revPBE", "calculation": "small strains", "values": {"bulk modulus": 90.4, "isotropic shear modulus": 35.9, "isotropic Young's modulus": 95.1, "isotropic Poisson's ratio": 0.325, "elastic constant C₁₁": 143, "elastic constant C₁₂": 59.9, "elastic constant C₁₃": 62.7, "elastic constant C₃₃": 160, "elastic constant C₄₄": 27.8}, "minus_measured": {"bulk modulus": -4.9, "isotropic shear modulus": -0.4, "isotropic Young's modulus": -1.5, "isotropic Poisson's ratio": -0.006, "elastic constant C₁₁": 0, "elastic constant C₁₂": -12.9, "elastic constant C₁₃": -2.6, "elastic constant C₃₃": -5, "elastic constant C₄₄": -4.2}, "vCPU_hours": 0.2, "longest_run": "Our DFT code, revPBE relaxation in a fixed cell for the elastic constants (2 atoms, 10,000 k-points, 3 steps): 29 s on 16 vCPUs (AMD EPYC)"}, {"method": "RPBE", "program": "our DFT code", "structure_from": "RPBE", "calculation": "small strains", "values": {"bulk modulus": 89.3, "isotropic shear modulus": 36.3, "isotropic Young's modulus": 95.9, "isotropic Poisson's ratio": 0.321, "elastic constant C₁₁": 142, "elastic constant C₁₂": 59.0, "elastic constant C₁₃": 61.3, "elastic constant C₃₃": 158, "elastic constant C₄₄": 28.6}, "minus_measured": {"bulk modulus": -6.0, "isotropic shear modulus": 0.0, "isotropic Young's modulus": -0.7, "isotropic Poisson's ratio": -0.01, "elastic constant C₁₁": -1, "elastic constant C₁₂": -13.8, "elastic constant C₁₃": -4.0, "elastic constant C₃₃": -7, "elastic constant C₄₄": -3.4}, "vCPU_hours": 0.24, "longest_run": "Our DFT code, RPBE relaxation in a fixed cell for the elastic constants (2 atoms, 10,000 k-points, 3 steps): 30 s on 16 vCPUs (Intel Xeon)"}], "GGAs with dispersion forces": [{"method": "BEEF-vdW", "program": "VASP 6.6.1", "structure_from": "BEEF-vdW", "calculation": "small strains", "values": {"bulk modulus": 94.9, "isotropic shear modulus": 37.1, "isotropic Young's modulus": 98.5, "isotropic Poisson's ratio": 0.327, "elastic constant C₁₁": 150, "elastic constant C₁₂": 62.5, "elastic constant C₁₃": 65.6, "elastic constant C₃₃": 167, "elastic constant C₄₄": 27.7}, "minus_measured": {"bulk modulus": -0.4, "isotropic shear modulus": 0.8, "isotropic Young's modulus": 1.9, "isotropic Poisson's ratio": -0.004, "elastic constant C₁₁": 7, "elastic constant C₁₂": -10.3, "elastic constant C₁₃": 0.3, "elastic constant C₃₃": 2, "elastic constant C₄₄": -4.3}}, {"method": "optB86b-vdW", "program": "VASP 6.6.1", "structure_from": "optB86b-vdW", "calculation": "small strains", "values": {"bulk modulus": 98.3, "isotropic shear modulus": 33.0, "isotropic Young's modulus": 89.0, "isotropic Poisson's ratio": 0.349, "elastic constant C₁₁": 148, "elastic constant C₁₂": 68.4, "elastic constant C₁₃": 70.9, "elastic constant C₃₃": 170, "elastic constant C₄₄": 23.3}, "minus_measured": {"bulk modulus": 3.0, "isotropic shear modulus": -3.3, "isotropic Young's modulus": -7.6, "isotropic Poisson's ratio": 0.018, "elastic constant C₁₁": 5, "elastic constant C₁₂": -4.4, "elastic constant C₁₃": 5.6, "elastic constant C₃₃": 5, "elastic constant C₄₄": -8.7}}, {"method": "optB88-vdW", "program": "VASP 6.6.1", "structure_from": "optB88-vdW", "calculation": "small strains", "values": {"bulk modulus": 96.8, "isotropic shear modulus": 31.7, "isotropic Young's modulus": 85.7, "isotropic Poisson's ratio": 0.352, "elastic constant C₁₁": 144, "elastic constant C₁₂": 67.4, "elastic constant C₁₃": 71.0, "elastic constant C₃₃": 165, "elastic constant C₄₄": 22.4}, "minus_measured": {"bulk modulus": 1.5, "isotropic shear modulus": -4.6, "isotropic Young's modulus": -10.9, "isotropic Poisson's ratio": 0.021, "elastic constant C₁₁": 1, "elastic constant C₁₂": -5.4, "elastic constant C₁₃": 5.7, "elastic constant C₃₃": 0, "elastic constant C₄₄": -9.6}}, {"method": "PBE+D3", "program": "our DFT code", "structure_from": "PBE+D3", "calculation": "small strains", "values": {"bulk modulus": 99.0, "isotropic shear modulus": 34.6, "isotropic Young's modulus": 93.0, "isotropic Poisson's ratio": 0.344, "elastic constant C₁₁": 153, "elastic constant C₁₂": 66.1, "elastic constant C₁₃": 70.3, "elastic constant C₃₃": 174, "elastic constant C₄₄": 23.6}, "minus_measured": {"bulk modulus": 3.7, "isotropic shear modulus": -1.7, "isotropic Young's modulus": -3.6, "isotropic Poisson's ratio": 0.013, "elastic constant C₁₁": 10, "elastic constant C₁₂": -6.7, "elastic constant C₁₃": 5.0, "elastic constant C₃₃": 9, "elastic constant C₄₄": -8.4}, "vCPU_hours": 0.25, "longest_run": "Our DFT code, PBE+D3 relaxation in a fixed cell for the elastic constants (2 atoms, 10,816 k-points, 4 steps): 42 s on 16 vCPUs (Intel Xeon)"}, {"method": "rev-vdW-DF2", "program": "VASP 6.6.1", "structure_from": "rev-vdW-DF2", "calculation": "small strains", "values": {"bulk modulus": 97.7, "isotropic shear modulus": 32.6, "isotropic Young's modulus": 88.1, "isotropic Poisson's ratio": 0.35, "elastic constant C₁₁": 147, "elastic constant C₁₂": 67.8, "elastic constant C₁₃": 70.7, "elastic constant C₃₃": 169, "elastic constant C₄₄": 23.0}, "minus_measured": {"bulk modulus": 2.4, "isotropic shear modulus": -3.7, "isotropic Young's modulus": -8.5, "isotropic Poisson's ratio": 0.019, "elastic constant C₁₁": 4, "elastic constant C₁₂": -5.0, "elastic constant C₁₃": 5.4, "elastic constant C₃₃": 4, "elastic constant C₄₄": -9.0}}, {"method": "revPBE+D3", "program": "our DFT code", "structure_from": "revPBE+D3", "calculation": "small strains", "values": {"bulk modulus": 99.8, "isotropic shear modulus": 35.4, "isotropic Young's modulus": 95.0, "isotropic Poisson's ratio": 0.341, "elastic constant C₁₁": 155, "elastic constant C₁₂": 65.9, "elastic constant C₁₃": 69.9, "elastic constant C₃₃": 179, "elastic constant C₄₄": 23.7}, "minus_measured": {"bulk modulus": 4.5, "isotropic shear modulus": -0.9, "isotropic Young's modulus": -1.6, "isotropic Poisson's ratio": 0.01, "elastic constant C₁₁": 12, "elastic constant C₁₂": -6.9, "elastic constant C₁₃": 4.6, "elastic constant C₃₃": 14, "elastic constant C₄₄": -8.3}, "vCPU_hours": 0.26, "longest_run": "Our DFT code, revPBE+D3 relaxation in a fixed cell for the elastic constants (2 atoms, 10,816 k-points, 4 steps): 40 s on 16 vCPUs (AMD EPYC)"}, {"method": "rVV10", "program": "VASP 6.6.1", "structure_from": "rVV10", "calculation": "small strains", "values": {"bulk modulus": 95.6, "isotropic shear modulus": 35.5, "isotropic Young's modulus": 94.8, "isotropic Poisson's ratio": 0.335, "elastic constant C₁₁": 148, "elastic constant C₁₂": 66.3, "elastic constant C₁₃": 66.6, "elastic constant C₃₃": 168, "elastic constant C₄₄": 26.9}, "minus_measured": {"bulk modulus": 0.3, "isotropic shear modulus": -0.8, "isotropic Young's modulus": -1.8, "isotropic Poisson's ratio": 0.004, "elastic constant C₁₁": 5, "elastic constant C₁₂": -6.5, "elastic constant C₁₃": 1.3, "elastic constant C₃₃": 3, "elastic constant C₄₄": -5.1}}, {"method": "vdW-DF-cx", "program": "VASP 6.6.1", "structure_from": "vdW-DF-cx", "calculation": "small strains", "values": {"bulk modulus": 99.9, "isotropic shear modulus": 33.1, "isotropic Young's modulus": 89.5, "isotropic Poisson's ratio": 0.351, "elastic constant C₁₁": 151, "elastic constant C₁₂": 68.8, "elastic constant C₁₃": 72.2, "elastic constant C₃₃": 174, "elastic constant C₄₄": 22.7}, "minus_measured": {"bulk modulus": 4.6, "isotropic shear modulus": -3.2, "isotropic Young's modulus": -7.1, "isotropic Poisson's ratio": 0.02, "elastic constant C₁₁": 8, "elastic constant C₁₂": -4.0, "elastic constant C₁₃": 6.9, "elastic constant C₃₃": 9, "elastic constant C₄₄": -9.3}}, {"method": "vdW-DF2", "program": "VASP 6.6.1", "structure_from": "vdW-DF2", "calculation": "small strains", "values": {"bulk modulus": 89.4, "isotropic shear modulus": 33.0, "isotropic Young's modulus": 88.2, "isotropic Poisson's ratio": 0.336, "elastic constant C₁₁": 137, "elastic constant C₁₂": 62.6, "elastic constant C₁₃": 63.3, "elastic constant C₃₃": 153, "elastic constant C₄₄": 25.9}, "minus_measured": {"bulk modulus": -5.9, "isotropic shear modulus": -3.3, "isotropic Young's modulus": -8.4, "isotropic Poisson's ratio": 0.005, "elastic constant C₁₁": -6, "elastic constant C₁₂": -10.2, "elastic constant C₁₃": -2.0, "elastic constant C₃₃": -12, "elastic constant C₄₄": -6.1}}, {"method": "vdW-DF3-opt2", "program": "VASP 6.6.1", "structure_from": "vdW-DF3-opt2", "calculation": "small strains", "values": {"bulk modulus": 98.5, "isotropic shear modulus": 32.4, "isotropic Young's modulus": 87.7, "isotropic Poisson's ratio": 0.352, "elastic constant C₁₁": 148, "elastic constant C₁₂": 68.5, "elastic constant C₁₃": 71.5, "elastic constant C₃₃": 170, "elastic constant C₄₄": 22.5}, "minus_measured": {"bulk modulus": 3.2, "isotropic shear modulus": -3.9, "isotropic Young's modulus": -8.9, "isotropic Poisson's ratio": 0.021, "elastic constant C₁₁": 5, "elastic constant C₁₂": -4.3, "elastic constant C₁₃": 6.2, "elastic constant C₃₃": 5, "elastic constant C₄₄": -9.5}}], "meta-GGAs": [{"method": "LAK", "program": "VASP 6.6.1", "structure_from": "LAK", "calculation": "small strains", "values": {"bulk modulus": 91.5, "isotropic shear modulus": 47.2, "isotropic Young's modulus": 121, "isotropic Poisson's ratio": 0.28, "elastic constant C₁₁": 156, "elastic constant C₁₂": 61.2, "elastic constant C₁₃": 55.9, "elastic constant C₃₃": 165, "elastic constant C₄₄": 43.9}, "minus_measured": {"bulk modulus": -3.8, "isotropic shear modulus": 10.9, "isotropic Young's modulus": 24, "isotropic Poisson's ratio": -0.051, "elastic constant C₁₁": 13, "elastic constant C₁₂": -11.6, "elastic constant C₁₃": -9.4, "elastic constant C₃₃": 0, "elastic constant C₄₄": 11.9}}, {"method": "MS2", "program": "VASP 6.6.1", "structure_from": "MS2", "calculation": "small strains", "values": {"bulk modulus": 96.8, "isotropic shear modulus": 43.1, "isotropic Young's modulus": 113, "isotropic Poisson's ratio": 0.306, "elastic constant C₁₁": 158, "elastic constant C₁₂": 60.8, "elastic constant C₁₃": 64.9, "elastic constant C₃₃": 175, "elastic constant C₄₄": 34.9}, "minus_measured": {"bulk modulus": 1.5, "isotropic shear modulus": 6.8, "isotropic Young's modulus": 16, "isotropic Poisson's ratio": -0.025, "elastic constant C₁₁": 15, "elastic constant C₁₂": -12.0, "elastic constant C₁₃": -0.4, "elastic constant C₃₃": 10, "elastic constant C₄₄": 2.9}}, {"method": "OFR2", "program": "VASP 6.6.1", "structure_from": "OFR2", "calculation": "small strains", "values": {"bulk modulus": 96.4, "isotropic shear modulus": 40.8, "isotropic Young's modulus": 107, "isotropic Poisson's ratio": 0.314, "elastic constant C₁₁": 151, "elastic constant C₁₂": 66.4, "elastic constant C₁₃": 64.9, "elastic constant C₃₃": 174, "elastic constant C₄₄": 35.2}, "minus_measured": {"bulk modulus": 1.1, "isotropic shear modulus": 4.5, "isotropic Young's modulus": 10, "isotropic Poisson's ratio": -0.017, "elastic constant C₁₁": 8, "elastic constant C₁₂": -6.4, "elastic constant C₁₃": -0.4, "elastic constant C₃₃": 9, "elastic constant C₄₄": 3.2}}, {"method": "revTPSS", "program": "VASP 6.6.1", "structure_from": "revTPSS", "calculation": "small strains", "values": {"bulk modulus": 99.2, "isotropic shear modulus": 35.9, "isotropic Young's modulus": 96.1, "isotropic Poisson's ratio": 0.339, "elastic constant C₁₁": 151, "elastic constant C₁₂": 69.4, "elastic constant C₁₃": 69.2, "elastic constant C₃₃": 176, "elastic constant C₄₄": 26.8}, "minus_measured": {"bulk modulus": 3.9, "isotropic shear modulus": -0.4, "isotropic Young's modulus": -0.5, "isotropic Poisson's ratio": 0.008, "elastic constant C₁₁": 8, "elastic constant C₁₂": -3.4, "elastic constant C₁₃": 3.9, "elastic constant C₃₃": 11, "elastic constant C₄₄": -5.2}}, {"method": "r²SCAN", "program": "our DFT code", "structure_from": "r²SCAN", "calculation": "small strains", "values": {"bulk modulus": 95.3, "isotropic shear modulus": 41.1, "isotropic Young's modulus": 108, "isotropic Poisson's ratio": 0.311, "elastic constant C₁₁": 154, "elastic constant C₁₂": 63.4, "elastic constant C₁₃": 63.6, "elastic constant C₃₃": 169, "elastic constant C₄₄": 33.8}, "minus_measured": {"bulk modulus": 0.0, "isotropic shear modulus": 4.8, "isotropic Young's modulus": 11, "isotropic Poisson's ratio": -0.02, "elastic constant C₁₁": 11, "elastic constant C₁₂": -9.4, "elastic constant C₁₃": -1.7, "elastic constant C₃₃": 4, "elastic constant C₄₄": 1.8}, "vCPU_hours": 0.34, "longest_run": "Our DFT code, r²SCAN relaxation in a fixed cell for the elastic constants (2 atoms, 10,000 k-points, 3 steps): 44 s on 16 vCPUs (AMD EPYC)"}, {"method": "r²SCAN", "program": "VASP 6.6.1", "structure_from": "r²SCAN", "calculation": "small strains", "values": {"bulk modulus": 95.0, "isotropic shear modulus": 40.5, "isotropic Young's modulus": 106, "isotropic Poisson's ratio": 0.313, "elastic constant C₁₁": 152, "elastic constant C₁₂": 64.1, "elastic constant C₁₃": 63.5, "elastic constant C₃₃": 168, "elastic constant C₄₄": 33.5}, "minus_measured": {"bulk modulus": -0.3, "isotropic shear modulus": 4.2, "isotropic Young's modulus": 9, "isotropic Poisson's ratio": -0.018, "elastic constant C₁₁": 9, "elastic constant C₁₂": -8.7, "elastic constant C₁₃": -1.8, "elastic constant C₃₃": 3, "elastic constant C₄₄": 1.5}}, {"method": "r²SCAN+D3", "program": "our DFT code", "structure_from": "r²SCAN+D3", "calculation": "small strains", "values": {"bulk modulus": 97.4, "isotropic shear modulus": 41.3, "isotropic Young's modulus": 108, "isotropic Poisson's ratio": 0.314, "elastic constant C₁₁": 157, "elastic constant C₁₂": 64.5, "elastic constant C₁₃": 65.1, "elastic constant C₃₃": 174, "elastic constant C₄₄": 33.0}, "minus_measured": {"bulk modulus": 2.1, "isotropic shear modulus": 5.0, "isotropic Young's modulus": 11, "isotropic Poisson's ratio": -0.017, "elastic constant C₁₁": 14, "elastic constant C₁₂": -8.3, "elastic constant C₁₃": -0.2, "elastic constant C₃₃": 9, "elastic constant C₄₄": 1.0}, "vCPU_hours": 0.55, "longest_run": "Our DFT code, r²SCAN+D3 relaxation in a fixed cell for the elastic constants (2 atoms, 10,000 k-points, 3 steps): 65 s on 16 vCPUs (AMD EPYC)"}, {"method": "r²SCAN+D4", "program": "our DFT code", "structure_from": "r²SCAN+D4", "calculation": "small strains", "values": {"bulk modulus": 95.9, "isotropic shear modulus": 41.2, "isotropic Young's modulus": 108, "isotropic Poisson's ratio": 0.312, "elastic constant C₁₁": 155, "elastic constant C₁₂": 63.7, "elastic constant C₁₃": 64.0, "elastic constant C₃₃": 170, "elastic constant C₄₄": 33.6}, "minus_measured": {"bulk modulus": 0.6, "isotropic shear modulus": 4.9, "isotropic Young's modulus": 11, "isotropic Poisson's ratio": -0.019, "elastic constant C₁₁": 12, "elastic constant C₁₂": -9.1, "elastic constant C₁₃": -1.3, "elastic constant C₃₃": 5, "elastic constant C₄₄": 1.6}, "vCPU_hours": 0.55, "longest_run": "Our DFT code, r²SCAN+D4 relaxation in a fixed cell for the elastic constants (2 atoms, 10,000 k-points, 3 steps): 58 s on 16 vCPUs (Intel Xeon)"}, {"method": "r²SCAN+rVV10", "program": "our DFT code", "structure_from": "r²SCAN+rVV10", "calculation": "small strains", "values": {"bulk modulus": 96.9, "isotropic shear modulus": 41.3, "isotropic Young's modulus": 108, "isotropic Poisson's ratio": 0.313, "elastic constant C₁₁": 156, "elastic constant C₁₂": 64.5, "elastic constant C₁₃": 64.8, "elastic constant C₃₃": 172, "elastic constant C₄₄": 33.4}, "minus_measured": {"bulk modulus": 1.6, "isotropic shear modulus": 5.0, "isotropic Young's modulus": 11, "isotropic Poisson's ratio": -0.018, "elastic constant C₁₁": 13, "elastic constant C₁₂": -8.3, "elastic constant C₁₃": -0.5, "elastic constant C₃₃": 7, "elastic constant C₄₄": 1.4}, "vCPU_hours": 0.3, "longest_run": "Our DFT code, r²SCAN+rVV10 relaxation in a fixed cell for the elastic constants (2 atoms, 10,000 k-points, 3 steps): 26 s on 16 vCPUs (AMD EPYC)"}, {"method": "r²SCAN, Reuss's bound at 300 K", "program": "Our DFT code; the learned potential PET-OMAD; the learned potential PET-MAD; the learned potential PET-OMat", "structure_from": "r²SCAN", "calculation": "quasi-harmonic phonons", "notes": ["Learned potentials only chose its wavevectors and screened its stability."], "values": {"bulk modulus": 93.4}, "details": {"bulk modulus": "and 94.8 at 0 K without vibrations"}, "minus_measured": {"bulk modulus": -1.9}, "vCPU_hours": 1.8, "longest_run": "Our DFT code, r²SCAN single point (12 atoms, 100 k-points): 26 s on 16 vCPUs (AMD EPYC)"}, {"method": "SCAN", "program": "VASP 6.6.1", "structure_from": "SCAN", "calculation": "small strains", "values": {"bulk modulus": 94.9, "isotropic shear modulus": 38.0, "isotropic Young's modulus": 101, "isotropic Poisson's ratio": 0.323, "elastic constant C₁₁": 151, "elastic constant C₁₂": 62.6, "elastic constant C₁₃": 66.1, "elastic constant C₃₃": 165, "elastic constant C₄₄": 29.7}, "minus_measured": {"bulk modulus": -0.4, "isotropic shear modulus": 1.7, "isotropic Young's modulus": 4, "isotropic Poisson's ratio": -0.008, "elastic constant C₁₁": 8, "elastic constant C₁₂": -10.2, "elastic constant C₁₃": 0.8, "elastic constant C₃₃": 0, "elastic constant C₄₄": -2.3}}], "hybrid functionals": [{"method": "B3LYP", "program": "our DFT code", "structure_from": "B3LYP", "calculation": "small strains in a hybrid", "notes": ["Our DFT code strained the relaxed crystal in B3LYP. Its stresses are corrected for a coarse k-mesh by runs of r²SCAN."], "caution": "Some of these results are doubtful; see the notes after them.", "values": {"bulk modulus": 96.0, "isotropic shear modulus": 49.3, "isotropic Young's modulus": 126, "isotropic Poisson's ratio": 0.281, "elastic constant C₁₁": 162, "elastic constant C₁₂": 60.5, "elastic constant C₁₃": 63.0, "elastic constant C₃₃": 166, "elastic constant C₄₄": 47.1}, "minus_measured": {"bulk modulus": 0.7, "isotropic shear modulus": 13.0, "isotropic Young's modulus": 29, "isotropic Poisson's ratio": -0.05, "elastic constant C₁₁": 19, "elastic constant C₁₂": -12.3, "elastic constant C₁₃": -2.3, "elastic constant C₃₃": 1, "elastic constant C₄₄": 15.1}, "vCPU_hours": 3.9, "longest_run": "Our DFT code, B3LYP relaxation in a fixed cell for the elastic constants (2 atoms, 1,152 k-points, 4 steps): 4.0 min on 16 vCPUs (AMD EPYC)", "notes_on_the_results": {"notes": ["With 1,764 k-points on the coarse mesh in place of 1,152, the bulk and shear moduli are 96.2 and 51.8 GPa, and single strains' stiffnesses move by up to 11%."]}}, {"method": "HSE06", "program": "our DFT code", "structure_from": "HSE06", "calculation": "small strains in HSE06", "notes": ["Our DFT code strained the relaxed crystal in HSE06. Its stresses are corrected for a coarse k-mesh by runs of r²SCAN."], "caution": "Some of these results are doubtful; see the notes after them.", "values": {"bulk modulus": 99.0, "isotropic shear modulus": 52.6, "isotropic Young's modulus": 134, "isotropic Poisson's ratio": 0.274, "elastic constant C₁₁": 171, "elastic constant C₁₂": 61.2, "elastic constant C₁₃": 61.5, "elastic constant C₃₃": 180, "elastic constant C₄₄": 48.0}, "minus_measured": {"bulk modulus": 3.7, "isotropic shear modulus": 16.3, "isotropic Young's modulus": 37, "isotropic Poisson's ratio": -0.057, "elastic constant C₁₁": 28, "elastic constant C₁₂": -11.6, "elastic constant C₁₃": -3.8, "elastic constant C₃₃": 15, "elastic constant C₄₄": 16.0}, "vCPU_hours": 5.5, "longest_run": "Our DFT code, HSE06 relaxation in a fixed cell for the elastic constants (2 atoms, 1,152 k-points, 2 steps): 6.1 min on 16 vCPUs (AMD EPYC)", "notes_on_the_results": {"notes": ["With 1,764 k-points on the coarse mesh in place of 1,152, the bulk and shear moduli are 99.0 and 53.0 GPa, and single strains' stiffnesses move by up to 2%."]}}, {"method": "HSE06+D3", "program": "our DFT code", "structure_from": "HSE06+D3", "calculation": "small strains in HSE06", "notes": ["Our DFT code strained the relaxed crystal in HSE06+D3. Its stresses are corrected for a coarse k-mesh by runs of r²SCAN+rVV10."], "caution": "Some of these results are doubtful; see the notes after them.", "values": {"bulk modulus": 106, "isotropic shear modulus": 53.8, "isotropic Young's modulus": 138, "isotropic Poisson's ratio": 0.283, "elastic constant C₁₁": 183, "elastic constant C₁₂": 64.8, "elastic constant C₁₃": 66.1, "elastic constant C₃₃": 197, "elastic constant C₄₄": 45.4}, "minus_measured": {"bulk modulus": 11, "isotropic shear modulus": 17.5, "isotropic Young's modulus": 41, "isotropic Poisson's ratio": -0.048, "elastic constant C₁₁": 40, "elastic constant C₁₂": -8.0, "elastic constant C₁₃": 0.8, "elastic constant C₃₃": 32, "elastic constant C₄₄": 13.4}, "vCPU_hours": 4.0, "longest_run": "Our DFT code, HSE06+D3 relaxation in a fixed cell for the elastic constants (2 atoms, 1,152 k-points, 3 steps): 3.4 min on 16 vCPUs (AMD EPYC)", "notes_on_the_results": {"notes": ["With 1,764 k-points on the coarse mesh in place of 1,152, the bulk and shear moduli are 106 and 54.3 GPa, and single strains' stiffnesses move by up to 3%."]}}, {"method": "HSEsol", "program": "our DFT code", "structure_from": "HSEsol", "calculation": "small strains in a hybrid", "notes": ["Our DFT code strained the relaxed crystal in HSEsol. Its stresses are corrected for a coarse k-mesh by runs of r²SCAN."], "caution": "Some of these results are doubtful; see the notes after them.", "values": {"bulk modulus": 103, "isotropic shear modulus": 51.9, "isotropic Young's modulus": 133, "isotropic Poisson's ratio": 0.285, "elastic constant C₁₁": 176, "elastic constant C₁₂": 64.2, "elastic constant C₁₃": 65.8, "elastic constant C₃₃": 187, "elastic constant C₄₄": 45.6}, "minus_measured": {"bulk modulus": 8, "isotropic shear modulus": 15.6, "isotropic Young's modulus": 36, "isotropic Poisson's ratio": -0.046, "elastic constant C₁₁": 33, "elastic constant C₁₂": -8.6, "elastic constant C₁₃": 0.5, "elastic constant C₃₃": 22, "elastic constant C₄₄": 13.6}, "vCPU_hours": 3.3, "longest_run": "Our DFT code, HSEsol single point for the elastic constants (2 atoms, 1,764 k-points): 4.1 min on 16 vCPUs (AMD EPYC)", "notes_on_the_results": {"notes": ["With 1,764 k-points on the coarse mesh in place of 1,152, the bulk and shear moduli are 103 and 52.3 GPa, and single strains' stiffnesses move by up to 2%."]}}, {"method": "PBE0", "program": "our DFT code", "structure_from": "PBE0", "calculation": "small strains in a hybrid", "notes": ["Our DFT code strained the relaxed crystal in PBE0. Its stresses are corrected for a coarse k-mesh by runs of r²SCAN."], "caution": "Some of these results are doubtful; see the notes after them.", "values": {"bulk modulus": 99.9, "isotropic shear modulus": 56.4, "isotropic Young's modulus": 142, "isotropic Poisson's ratio": 0.263, "elastic constant C₁₁": 176, "elastic constant C₁₂": 62.7, "elastic constant C₁₃": 61.3, "elastic constant C₃₃": 177, "elastic constant C₄₄": 55.5}, "minus_measured": {"bulk modulus": 4.6, "isotropic shear modulus": 20.1, "isotropic Young's modulus": 45, "isotropic Poisson's ratio": -0.068, "elastic constant C₁₁": 33, "elastic constant C₁₂": -10.1, "elastic constant C₁₃": -4.0, "elastic constant C₃₃": 12, "elastic constant C₄₄": 23.5}, "vCPU_hours": 4.7, "longest_run": "Our DFT code, PBE0 relaxation in a fixed cell for the elastic constants (2 atoms, 1,152 k-points, 3 steps): 4.1 min on 16 vCPUs (Intel Xeon)", "notes_on_the_results": {"notes": ["With 1,764 k-points on the coarse mesh in place of 1,152, the bulk and shear moduli are 101 and 61.2 GPa, and single strains' stiffnesses move by up to 16%."]}}, {"method": "r²SCAN0", "program": "our DFT code", "structure_from": "r²SCAN0", "calculation": "small strains in a hybrid", "notes": ["Our DFT code strained the relaxed crystal in r²SCAN0. Its stresses are corrected for a coarse k-mesh by runs of r²SCAN."], "caution": "Some of these results are doubtful; see the notes after them.", "values": {"bulk modulus": 100, "isotropic shear modulus": 57.4, "isotropic Young's modulus": 144, "isotropic Poisson's ratio": 0.259, "elastic constant C₁₁": 179, "elastic constant C₁₂": 62.9, "elastic constant C₁₃": 61.1, "elastic constant C₃₃": 172, "elastic constant C₄₄": 56.8}, "minus_measured": {"bulk modulus": 5, "isotropic shear modulus": 21.1, "isotropic Young's modulus": 47, "isotropic Poisson's ratio": -0.072, "elastic constant C₁₁": 36, "elastic constant C₁₂": -9.9, "elastic constant C₁₃": -4.2, "elastic constant C₃₃": 7, "elastic constant C₄₄": 24.8}, "vCPU_hours": 4.9, "longest_run": "Our DFT code, r²SCAN0 relaxation in a fixed cell for the elastic constants (2 atoms, 1,152 k-points, 5 steps): 4.9 min on 16 vCPUs (AMD EPYC)", "notes_on_the_results": {"notes": ["With 1,764 k-points on the coarse mesh in place of 1,152, the bulk and shear moduli are 101 and 62.3 GPa, and single strains' stiffnesses move by up to 14%."]}}, {"method": "r²SCANh", "program": "our DFT code", "structure_from": "r²SCANh", "calculation": "small strains in a hybrid", "notes": ["Our DFT code strained the relaxed crystal in r²SCANh. Its stresses are corrected for a coarse k-mesh by runs of r²SCAN."], "caution": "Some of these results are doubtful; see the notes after them.", "values": {"bulk modulus": 97.6, "isotropic shear modulus": 48.6, "isotropic Young's modulus": 125, "isotropic Poisson's ratio": 0.287, "elastic constant C₁₁": 165, "elastic constant C₁₂": 63.2, "elastic constant C₁₃": 62.0, "elastic constant C₃₃": 174, "elastic constant C₄₄": 43.6}, "minus_measured": {"bulk modulus": 2.3, "isotropic shear modulus": 12.3, "isotropic Young's modulus": 28, "isotropic Poisson's ratio": -0.044, "elastic constant C₁₁": 22, "elastic constant C₁₂": -9.6, "elastic constant C₁₃": -3.3, "elastic constant C₃₃": 9, "elastic constant C₄₄": 11.6}, "vCPU_hours": 5.3, "longest_run": "Our DFT code, r²SCANh relaxation in a fixed cell for the elastic constants (2 atoms, 1,152 k-points, 3 steps): 7.2 min on 16 vCPUs (AMD EPYC)", "notes_on_the_results": {"notes": ["With 1,764 k-points on the coarse mesh in place of 1,152, the bulk and shear moduli are 97.6 and 49.4 GPa, and single strains' stiffnesses move by up to 5%."]}}], "the RPA": [{"method": "RPA", "program": "VASP 6.6.1; our DFT code", "structure_from": "r²SCAN", "calculation": "the RPA on the bulk modulus", "uncertainty_of_the_calculation": {"bulk modulus": 6.4}, "values": {"bulk modulus": 98.3}, "minus_measured": {"bulk modulus": 3.0}}]}, "without_a_value": [{"methods": ["AFQMC on the volume, on r²SCAN in our DFT code"], "why": "Our set-up doesn't run it: As it's set up here, AFQMC walks closed shells at one k-point, so it takes only an insulator without moments, and this crystal isn't one."}, {"methods": ["small strains, on AM05 in VASP"], "why": "Our set-up doesn't run it: It has no ground state to start from. The electrons did not reach self-consistency."}], "notes_on_the_results": {"notes_on_several_methods": [{"methods": ["B3LYP", "HSE06", "HSE06+D3", "HSEsol", "PBE0", "r²SCAN0", "r²SCANh"], "note": "r²SCAN has next to no gap there, so that correction is rough."}]}}